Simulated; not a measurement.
{"formula": "KSb", "space_group": "P2_1/c", "property": "formation and cohesive energy", "units": {"formation energy": "eV per atom", "cohesive energy": "eV per atom"}, "notes": ["A measured enthalpy of formation is usually for about 298 K, and from the elements in their standard states. It includes zero-point motion and the heat that the compound and its elements take up from 0 K, which a calculated formation energy leaves out.", "The measured volume is a single paper's, mostly at room temperature, and other papers' can differ from it by 1 or 2%.", "The starting structure is a measured one from the Crystallography Open Database, with 16 atoms in the primitive cell.", "A method without structure_from relaxed the crystal itself. Its time sums all of its runs on this crystal, with any search of magnetic orders. A method with structure_from starts from that ground state, whose runs its time leaves out, and so does one with relaxed_again_from, which then relaxes the crystal by its own method. Runs on elements and free atoms, which many crystals share, are mostly left out too. Machines differ, so like runs' times can differ severalfold. K-points are counted before symmetry."], "measured": [{"quantity": "enthalpy of formation", "value": -0.43, "conditions": "at 298 K, taken here to be of the form with space group P2_1/c", "source": "quoted by Stevanović et al., Physical Review B, 2012"}, {"quantity": "cohesive energy", "value": 2.25, "conditions": "as an enthalpy, which we made from the first enthalpy of formation above and the elements' measured enthalpies of atomisation at 298 K", "source": "for the elements, Cox et al., CODATA Key Values for Thermodynamics, 1989; Li, A Compendium of Geochemistry, 2000, Table I-2, mostly from the NBS tables of 1982", "remark": "Vibrations, and the free atoms' spin–orbit coupling, usually put such a value below the cohesive energy that is calculated without them, most of all with light or with heavy elements."}], "calculated": {"the local density approximation": [{"method": "LDA", "program": "our DFT code", "notes": ["Its PAW files were made for PBE, and in tests two programs' LDA formation energies typically differed by 0.01 eV per atom, and by 0.02 in oxides."], "values": {"formation energy": -0.464}, "minus_measured": {"formation energy": -0.034}, "volume_above_measured_percent": -6.1, "vCPU_hours": 0.23, "longest_run": "Our DFT code, LDA single point with band energies (16 atoms, 48 k-points, bands at 17 k-points): 35 s on 4 vCPUs (Intel Xeon)"}], "GGAs": [{"method": "AM05", "program": "VASP 6.6.1", "values": {"formation energy": -0.405}, "minus_measured": {"formation energy": 0.025}, "volume_above_measured_percent": 3.0}, {"method": "BLYP", "program": "our DFT code", "values": {"formation energy": -0.518}, "minus_measured": {"formation energy": -0.088}, "volume_above_measured_percent": 13.2, "vCPU_hours": 0.23, "longest_run": "Our DFT code, BLYP single point (16 atoms, 18 k-points, spin-polarised): 34 s on 4 vCPUs (Intel Xeon)"}, {"method": "PBE", "program": "VASP 6.6.1", "values": {"formation energy": -0.443}, "minus_measured": {"formation energy": -0.013}, "volume_above_measured_percent": 6.0}, {"method": "PBE", "program": "our DFT code", "values": {"formation energy": -0.444}, "minus_measured": {"formation energy": -0.014}, "volume_above_measured_percent": 6.2, "vCPU_hours": 0.25, "longest_run": "Our DFT code, PBE single point (16 atoms, 18 k-points, spin-polarised): 36 s on 4 vCPUs (Intel Xeon)"}, {"method": "PBEsol", "program": "our DFT code", "values": {"formation energy": -0.424}, "minus_measured": {"formation energy": 0.006}, "volume_above_measured_percent": -0.1, "vCPU_hours": 0.45, "longest_run": "Our DFT code, PBEsol single point with band energies (16 atoms, 48 k-points, bands at 33 k-points): 46 s on 16 vCPUs (Intel Xeon)"}, {"method": "PBEsol", "program": "VASP 6.6.1", "values": {"formation energy": -0.421}, "minus_measured": {"formation energy": 0.009}, "volume_above_measured_percent": -0.3}, {"method": "revPBE", "program": "our DFT code", "values": {"formation energy": -0.444}, "minus_measured": {"formation energy": -0.014}, "volume_above_measured_percent": 12.5, "vCPU_hours": 0.22, "longest_run": "Our DFT code, revPBE single point (16 atoms, 18 k-points, spin-polarised): 39 s on 4 vCPUs (Intel Xeon)"}, {"method": "RPBE", "program": "our DFT code", "values": {"formation energy": -0.447}, "minus_measured": {"formation energy": -0.017}, "volume_above_measured_percent": 13.9, "vCPU_hours": 0.26, "longest_run": "Our DFT code, RPBE single point (16 atoms, 18 k-points, spin-polarised): 38 s on 4 vCPUs (Intel Xeon)"}], "GGAs with dispersion forces": [{"method": "BEEF-vdW", "program": "VASP 6.6.1", "values": {"formation energy": -0.474}, "minus_measured": {"formation energy": -0.044}, "volume_above_measured_percent": 8.8}, {"method": "optB86b-vdW", "program": "VASP 6.6.1", "values": {"formation energy": -0.477}, "minus_measured": {"formation energy": -0.047}, "volume_above_measured_percent": 0.3}, {"method": "optB88-vdW", "program": "VASP 6.6.1", "values": {"formation energy": -0.519}, "minus_measured": {"formation energy": -0.089}, "volume_above_measured_percent": 1.1}, {"method": "PBE+D3", "program": "our DFT code", "values": {"formation energy": -0.434}, "minus_measured": {"formation energy": -0.004}, "volume_above_measured_percent": -1.5, "vCPU_hours": 0.25, "longest_run": "Our DFT code, PBE+D3 single point (16 atoms, 18 k-points, spin-polarised): 37 s on 4 vCPUs (Intel Xeon)"}, {"method": "rev-vdW-DF2", "program": "VASP 6.6.1", "values": {"formation energy": -0.464}, "minus_measured": {"formation energy": -0.034}, "volume_above_measured_percent": 1.0}, {"method": "revPBE+D3", "program": "our DFT code", "values": {"formation energy": -0.402}, "minus_measured": {"formation energy": 0.028}, "volume_above_measured_percent": -2.3, "vCPU_hours": 0.25, "longest_run": "Our DFT code, revPBE+D3 single point (16 atoms, 18 k-points, spin-polarised): 38 s on 4 vCPUs (Intel Xeon)"}, {"method": "rVV10", "program": "VASP 6.6.1", "values": {"formation energy": -0.471}, "minus_measured": {"formation energy": -0.041}, "volume_above_measured_percent": 2.6}, {"method": "vdW-DF-cx", "program": "VASP 6.6.1", "values": {"formation energy": -0.448}, "minus_measured": {"formation energy": -0.018}, "volume_above_measured_percent": 0.6}, {"method": "vdW-DF2", "program": "VASP 6.6.1", "values": {"formation energy": -0.547}, "minus_measured": {"formation energy": -0.117}, "volume_above_measured_percent": 9.7}, {"method": "vdW-DF3-opt2", "program": "VASP 6.6.1", "values": {"formation energy": -0.465}, "minus_measured": {"formation energy": -0.035}, "volume_above_measured_percent": -0.1}], "meta-GGAs": [{"method": "LAK", "program": "VASP 6.6.1", "values": {"formation energy": -0.555}, "minus_measured": {"formation energy": -0.125}, "volume_above_measured_percent": 5.9}, {"method": "MS2", "program": "VASP 6.6.1", "values": {"formation energy": -0.45}, "minus_measured": {"formation energy": -0.02}, "volume_above_measured_percent": 2.9}, {"method": "revTPSS", "program": "VASP 6.6.1", "notes": ["In our tests this functional took one or more elements, which it isn't run on, to energies that seem too low by over 0.1 eV per atom. A compound could do the same."], "values": {"formation energy": -0.472}, "minus_measured": {"formation energy": -0.042}, "volume_above_measured_percent": 3.8}, {"method": "r²SCAN", "program": "our DFT code", "values": {"formation energy": -0.583, "cohesive energy": 2.28}, "minus_measured": {"formation energy": -0.153, "cohesive energy": 0.03}, "volume_above_measured_percent": 3.2, "vCPU_hours": 0.3, "longest_run": "Our DFT code, r²SCAN single point (16 atoms, 18 k-points, spin-polarised): 45 s on 4 vCPUs (Intel Xeon)"}, {"method": "r²SCAN", "program": "VASP 6.6.1", "values": {"formation energy": -0.584, "cohesive energy": 2.28}, "minus_measured": {"formation energy": -0.154, "cohesive energy": 0.03}, "volume_above_measured_percent": 2.8}, {"method": "r²SCAN", "program": "ABINIT 10.8.3", "values": {"formation energy": -0.582}, "minus_measured": {"formation energy": -0.152}, "volume_above_measured_percent": 3.4}, {"method": "r²SCAN+D3", "program": "our DFT code", "values": {"formation energy": -0.583}, "minus_measured": {"formation energy": -0.153}, "volume_above_measured_percent": -0.4, "vCPU_hours": 0.28, "longest_run": "Our DFT code, r²SCAN+D3 single point (16 atoms, 18 k-points, spin-polarised): 41 s on 4 vCPUs (Intel Xeon)"}, {"method": "r²SCAN+D4", "program": "our DFT code", "values": {"formation energy": -0.552}, "minus_measured": {"formation energy": -0.122}, "volume_above_measured_percent": 1.4, "vCPU_hours": 0.29, "longest_run": "Our DFT code, r²SCAN+D4 single point (16 atoms, 18 k-points, spin-polarised): 41 s on 4 vCPUs (Intel Xeon)"}, {"method": "r²SCAN+rVV10", "program": "our DFT code", "values": {"formation energy": -0.568, "cohesive energy": 2.43}, "minus_measured": {"formation energy": -0.138, "cohesive energy": 0.18}, "volume_above_measured_percent": 0.2, "vCPU_hours": 0.34, "longest_run": "Our DFT code, r²SCAN+rVV10 single point (16 atoms, 24 k-points): 21 s on 4 vCPUs (Intel Xeon)"}, {"method": "r²SCAN-L", "program": "VASP 6.6.1", "notes": ["In our tests this functional took one or more elements, which it isn't run on, to energies that seem too low by over 0.1 eV per atom. A compound could do the same."], "values": {"formation energy": -0.56}, "minus_measured": {"formation energy": -0.13}, "volume_above_measured_percent": 2.0}, {"method": "SCAN", "program": "VASP 6.6.1", "values": {"formation energy": -0.521}, "minus_measured": {"formation energy": -0.091}, "volume_above_measured_percent": 1.9}, {"method": "r²SCAN+rVV10, corrected for spin–orbit coupling", "program": "our DFT code", "structure_from": "r²SCAN+rVV10", "spin_orbit_shift_from": {"formation energy": "r²SCAN+rVV10+SOC in our DFT code"}, "values": {"formation energy": -0.57}, "minus_measured": {"formation energy": -0.14}, "vCPU_hours": 0.08, "longest_run": "Our DFT code, r²SCAN+rVV10+SOC single point with band energies (16 atoms, 24 k-points, bands at 16 k-points): 18 s on 16 vCPUs (AMD EPYC)"}, {"method": "r²SCAN, corrected for spin–orbit coupling", "program": "our DFT code", "structure_from": "r²SCAN", "spin_orbit_shift_from": {"formation energy": "r²SCAN+SOC in our DFT code"}, "values": {"formation energy": -0.585}, "minus_measured": {"formation energy": -0.155}, "vCPU_hours": 0.098, "longest_run": "Our DFT code, r²SCAN+SOC single point with band energies (16 atoms, 24 k-points, bands at 17 k-points): 22 s on 16 vCPUs (AMD EPYC)"}], "hybrid functionals": [{"method": "HSE06", "program": "our DFT code", "values": {"formation energy": -0.5}, "minus_measured": {"formation energy": -0.07}, "volume_above_measured_percent": 3.9, "vCPU_hours": 0.93, "longest_run": "Our DFT code, r²SCAN single point (16 atoms, 18 k-points, spin-polarised): 45 s on 4 vCPUs (Intel Xeon)"}, {"method": "HSE06", "program": "VASP 6.6.1", "values": {"formation energy": -0.5}, "minus_measured": {"formation energy": -0.07}, "volume_above_measured_percent": 3.8}, {"method": "HSE06+D3", "program": "our DFT code", "values": {"formation energy": -0.506}, "minus_measured": {"formation energy": -0.076}, "volume_above_measured_percent": -6.3, "vCPU_hours": 1.0, "longest_run": "Our DFT code, HSE06+D3 relaxation (16 atoms, 18 k-points, 6 steps): 42 s on 32 vCPUs (AMD EPYC)"}, {"method": "HSEsol", "program": "our DFT code", "values": {"formation energy": -0.494}, "minus_measured": {"formation energy": -0.064}, "volume_above_measured_percent": -0.4, "vCPU_hours": 4.6, "longest_run": "Our DFT code, HSEsol relaxation (16 atoms, 18 k-points, 6 steps): 6.1 min on 32 vCPUs (AMD EPYC)"}, {"method": "PBE0", "program": "our DFT code", "values": {"formation energy": -0.52}, "minus_measured": {"formation energy": -0.09}, "volume_above_measured_percent": 3.6, "vCPU_hours": 1.2, "longest_run": "Our DFT code, PBE0 relaxation (16 atoms, 18 k-points, 4 steps): 58 s on 32 vCPUs (AMD EPYC)"}, {"method": "r²SCAN0", "program": "our DFT code", "values": {"formation energy": -0.616}, "minus_measured": {"formation energy": -0.186}, "volume_above_measured_percent": 2.0, "vCPU_hours": 1.2, "longest_run": "Our DFT code, r²SCAN0 relaxation (16 atoms, 18 k-points, 6 steps): 61 s on 32 vCPUs (AMD EPYC)"}, {"method": "r²SCANh", "program": "our DFT code", "values": {"formation energy": -0.595}, "minus_measured": {"formation energy": -0.165}, "volume_above_measured_percent": 2.7, "vCPU_hours": 1.2, "longest_run": "Our DFT code, r²SCANh relaxation (16 atoms, 18 k-points, 5 steps): 64 s on 32 vCPUs (AMD EPYC)"}, {"method": "HSE06, corrected for spin–orbit coupling", "program": "our DFT code", "structure_from": "HSE06", "spin_orbit_shift_from": {"formation energy": "r²SCAN+SOC in our DFT code"}, "values": {"formation energy": -0.502}, "minus_measured": {"formation energy": -0.072}, "vCPU_hours": 1.1, "longest_run": "Our DFT code, HSE06+SOC single point with band energies (16 atoms, 8 k-points, bands at 3 k-points): 1.7 min on 32 vCPUs (AMD EPYC)"}]}, "without_a_value": [{"methods": ["B3LYP in our DFT code"], "why": "It ran, and gave no value of this that we count. Its report says: Elemental Sb couldn't be calculated in B3LYP, so there is no formation energy."}, {"methods": ["OFR2 in VASP"], "why": "Our set-up doesn't run it."}]}